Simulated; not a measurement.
{"formula": "CsInTe2", "space_group": "C2/c", "property": "cell", "units": {"volume": "Å³ per atom", "a": "Å", "b": "Å", "c": "Å", "β": "degrees"}, "notes": ["The measured volume is a single paper's, mostly at room temperature, and other papers' can differ from it by 1 or 2%.", "A calculated cell leaves out zero-point and thermal expansion, unless its method names them.", "The starting structure is a measured one from the Crystallography Open Database, with 32 atoms in the primitive cell.", "The measured cell has been carried to the calculated one's setting, which needn't be its paper's.", "A method without structure_from relaxed the crystal itself. Its time sums all of its runs on this crystal, with any search of magnetic orders. A method with structure_from starts from that ground state, whose runs its time leaves out, and so does one with relaxed_again_from, which then relaxes the crystal by its own method. Runs on elements and free atoms, which many crystals share, are mostly left out too. Machines differ, so like runs' times can differ severalfold. K-points are counted before symmetry."], "caution": "Some of these results are doubtful; see the notes after them.", "measured": [{"quantity": "volume", "value": 42.56, "conditions": "at an unlisted temperature", "source": "Lin et al., Inorganic Chemistry, 2013; COD 4336326"}, {"quantity": "a", "value": 12.355, "conditions": "at an unlisted temperature", "source": "Lin et al., Inorganic Chemistry, 2013; COD 4336326"}, {"quantity": "b", "value": 12.362, "conditions": "at an unlisted temperature", "source": "Lin et al., Inorganic Chemistry, 2013; COD 4336326"}, {"quantity": "c", "value": 18.105, "conditions": "at an unlisted temperature", "source": "Lin et al., Inorganic Chemistry, 2013; COD 4336326"}, {"quantity": "β", "value": 99.89, "conditions": "at an unlisted temperature", "source": "Lin et al., Inorganic Chemistry, 2013; COD 4336326"}], "calculated": {"the local density approximation": [{"method": "LDA", "program": "our DFT code", "caution": "Some of these results are doubtful; see the notes after them.", "values": {"volume": 40.04, "a": 12.178, "b": 12.171, "c": 17.7, "β": 102.4}, "minus_measured": {"volume": -2.52, "a": -0.177, "b": -0.191, "c": -0.405, "β": 2.51}, "volume_above_measured_percent": -5.9, "vCPU_hours": 0.89, "longest_run": "Our DFT code, LDA relaxation (32 atoms, 30 k-points, 6 steps): 60 s on 16 vCPUs (Intel Xeon)"}], "GGAs": [{"method": "AM05", "program": "VASP 6.6.1", "values": {"volume": 44.15, "a": 12.517, "b": 12.518, "c": 18.302, "β": 99.82}, "minus_measured": {"volume": 1.59, "a": 0.162, "b": 0.156, "c": 0.197, "β": -0.07}, "volume_above_measured_percent": 3.7}, {"method": "BLYP", "program": "our DFT code", "values": {"volume": 49.87, "a": 13.12, "b": 13.121, "c": 18.828, "β": 100.06}, "minus_measured": {"volume": 7.31, "a": 0.765, "b": 0.759, "c": 0.723, "β": 0.17}, "volume_above_measured_percent": 17.2, "vCPU_hours": 0.99, "longest_run": "Our DFT code, BLYP relaxation (32 atoms, 9 k-points, 11 steps): 58 s on 16 vCPUs (Intel Xeon)"}, {"method": "PBE", "program": "VASP 6.6.1", "values": {"volume": 45.74, "a": 12.673, "b": 12.673, "c": 18.498, "β": 99.84}, "minus_measured": {"volume": 3.18, "a": 0.318, "b": 0.311, "c": 0.393, "β": -0.05}, "volume_above_measured_percent": 7.5}, {"method": "PBE", "program": "our DFT code", "values": {"volume": 45.82, "a": 12.699, "b": 12.699, "c": 18.455, "β": 99.85}, "minus_measured": {"volume": 3.26, "a": 0.344, "b": 0.337, "c": 0.35, "β": -0.04}, "volume_above_measured_percent": 7.6, "vCPU_hours": 1.0, "longest_run": "Our DFT code, PBE single point with band energies (32 atoms, 9 k-points, bands at 46 k-points): 77 s on 16 vCPUs (Intel Xeon)"}, {"method": "PBEsol", "program": "our DFT code", "values": {"volume": 42.33, "a": 12.347, "b": 12.345, "c": 18.081, "β": 100.59}, "minus_measured": {"volume": -0.23, "a": -0.008, "b": -0.017, "c": -0.024, "β": 0.7}, "volume_above_measured_percent": -0.6, "vCPU_hours": 1.3, "longest_run": "Our DFT code, PBEsol relaxation (32 atoms, 9 k-points, 8 steps): 86 s on 16 vCPUs (Intel Xeon)"}, {"method": "PBEsol", "program": "VASP 6.6.1", "values": {"volume": 42.23, "a": 12.346, "b": 12.347, "c": 18.066, "β": 101.09}, "minus_measured": {"volume": -0.33, "a": -0.009, "b": -0.015, "c": -0.039, "β": 1.2}, "volume_above_measured_percent": -0.8}, {"method": "revPBE", "program": "our DFT code", "values": {"volume": 48.66, "a": 12.948, "b": 12.949, "c": 18.857, "β": 99.9}, "minus_measured": {"volume": 6.1, "a": 0.593, "b": 0.587, "c": 0.752, "β": 0.01}, "volume_above_measured_percent": 14.3, "vCPU_hours": 1.2, "longest_run": "Our DFT code, revPBE relaxation (32 atoms, 9 k-points, 10 steps): 2.0 min on 16 vCPUs (Intel Xeon)"}, {"method": "RPBE", "program": "our DFT code", "values": {"volume": 49.48, "a": 13.023, "b": 13.024, "c": 18.955, "β": 99.92}, "minus_measured": {"volume": 6.92, "a": 0.668, "b": 0.662, "c": 0.85, "β": 0.03}, "volume_above_measured_percent": 16.3, "vCPU_hours": 1.1, "longest_run": "Our DFT code, RPBE single point (32 atoms, 9 k-points, spin-polarised): 65 s on 16 vCPUs (Intel Xeon)"}], "GGAs with dispersion forces": [{"method": "BEEF-vdW", "program": "VASP 6.6.1", "values": {"volume": 46.92, "a": 12.758, "b": 12.757, "c": 18.722, "β": 99.77}, "minus_measured": {"volume": 4.36, "a": 0.403, "b": 0.395, "c": 0.617, "β": -0.12}, "volume_above_measured_percent": 10.2}, {"method": "optB86b-vdW", "program": "VASP 6.6.1", "values": {"volume": 42.98, "a": 12.375, "b": 12.376, "c": 18.221, "β": 99.69}, "minus_measured": {"volume": 0.42, "a": 0.02, "b": 0.014, "c": 0.116, "β": -0.2}, "volume_above_measured_percent": 1.0}, {"method": "optB88-vdW", "program": "VASP 6.6.1", "values": {"volume": 43.71, "a": 12.461, "b": 12.461, "c": 18.278, "β": 99.74}, "minus_measured": {"volume": 1.15, "a": 0.106, "b": 0.099, "c": 0.173, "β": -0.15}, "volume_above_measured_percent": 2.7}, {"method": "PBE+D3", "program": "our DFT code", "caution": "Some of these results are doubtful; see the notes after them.", "values": {"volume": 42.6, "a": 12.386, "b": 12.385, "c": 17.905, "β": 96.98}, "minus_measured": {"volume": 0.04, "a": 0.031, "b": 0.023, "c": -0.2, "β": -2.91}, "volume_above_measured_percent": 0.1, "vCPU_hours": 1.3, "longest_run": "Our DFT code, PBE+D3 relaxation (32 atoms, 9 k-points, 20 steps): 2.7 min on 16 vCPUs (Intel Xeon)"}, {"method": "rev-vdW-DF2", "program": "VASP 6.6.1", "values": {"volume": 43.27, "a": 12.413, "b": 12.412, "c": 18.237, "β": 99.72}, "minus_measured": {"volume": 0.71, "a": 0.058, "b": 0.05, "c": 0.132, "β": -0.17}, "volume_above_measured_percent": 1.7}, {"method": "revPBE+D3", "program": "our DFT code", "caution": "Some of these results are doubtful; see the notes after them.", "values": {"volume": 42.19, "a": 12.382, "b": 12.382, "c": 17.687, "β": 95.28}, "minus_measured": {"volume": -0.37, "a": 0.027, "b": 0.02, "c": -0.418, "β": -4.61}, "volume_above_measured_percent": -0.9, "vCPU_hours": 1.4, "longest_run": "Our DFT code, revPBE+D3 relaxation (32 atoms, 9 k-points, 13 steps): 1.7 min on 16 vCPUs (Intel Xeon)"}, {"method": "rVV10", "program": "VASP 6.6.1", "caution": "Some of these results are doubtful; see the notes after them.", "values": {"volume": 43.77, "a": 12.571, "b": 12.553, "c": 18.231, "β": 103.16}, "minus_measured": {"volume": 1.21, "a": 0.216, "b": 0.191, "c": 0.126, "β": 3.27}, "volume_above_measured_percent": 2.8}, {"method": "vdW-DF-cx", "program": "VASP 6.6.1", "values": {"volume": 42.55, "a": 12.321, "b": 12.321, "c": 18.198, "β": 99.7}, "minus_measured": {"volume": -0.01, "a": -0.034, "b": -0.041, "c": 0.093, "β": -0.19}, "volume_above_measured_percent": 0.0}, {"method": "vdW-DF2", "program": "VASP 6.6.1", "values": {"volume": 48.13, "a": 12.937, "b": 12.936, "c": 18.683, "β": 99.86}, "minus_measured": {"volume": 5.57, "a": 0.582, "b": 0.574, "c": 0.578, "β": -0.03}, "volume_above_measured_percent": 13.1}, {"method": "vdW-DF3-opt2", "program": "VASP 6.6.1", "values": {"volume": 42.79, "a": 12.366, "b": 12.366, "c": 18.171, "β": 99.72}, "minus_measured": {"volume": 0.23, "a": 0.011, "b": 0.004, "c": 0.066, "β": -0.17}, "volume_above_measured_percent": 0.5}], "meta-GGAs": [{"method": "LAK", "program": "VASP 6.6.1", "values": {"volume": 46.11, "a": 12.772, "b": 12.766, "c": 18.357, "β": 99.6}, "minus_measured": {"volume": 3.55, "a": 0.417, "b": 0.404, "c": 0.252, "β": -0.29}, "volume_above_measured_percent": 8.3}, {"method": "MS2", "program": "VASP 6.6.1", "values": {"volume": 43.86, "a": 12.483, "b": 12.483, "c": 18.278, "β": 99.72}, "minus_measured": {"volume": 1.3, "a": 0.128, "b": 0.121, "c": 0.173, "β": -0.17}, "volume_above_measured_percent": 3.0}, {"method": "revTPSS", "program": "VASP 6.6.1", "values": {"volume": 44.27, "a": 12.505, "b": 12.505, "c": 18.386, "β": 99.77}, "minus_measured": {"volume": 1.71, "a": 0.15, "b": 0.143, "c": 0.281, "β": -0.12}, "volume_above_measured_percent": 4.0}, {"method": "r²SCAN", "program": "our DFT code", "values": {"volume": 44.48, "a": 12.561, "b": 12.561, "c": 18.311, "β": 99.82}, "minus_measured": {"volume": 1.92, "a": 0.206, "b": 0.199, "c": 0.206, "β": -0.07}, "volume_above_measured_percent": 4.5, "vCPU_hours": 1.0, "longest_run": "Our DFT code, r²SCAN relaxation (32 atoms, 30 k-points, 2 steps): 72 s on 16 vCPUs (Intel Xeon)"}, {"method": "r²SCAN", "program": "VASP 6.6.1", "values": {"volume": 44.46, "a": 12.553, "b": 12.553, "c": 18.327, "β": 99.85}, "minus_measured": {"volume": 1.9, "a": 0.198, "b": 0.191, "c": 0.222, "β": -0.04}, "volume_above_measured_percent": 4.4}, {"method": "r²SCAN+D3", "program": "our DFT code", "values": {"volume": 43.28, "a": 12.439, "b": 12.439, "c": 18.163, "β": 99.75}, "minus_measured": {"volume": 0.72, "a": 0.084, "b": 0.077, "c": 0.058, "β": -0.14}, "volume_above_measured_percent": 1.7, "vCPU_hours": 1.1, "longest_run": "Our DFT code, r²SCAN+D3 single point (32 atoms, 9 k-points, spin-polarised): 59 s on 16 vCPUs (Intel Xeon)"}, {"method": "r²SCAN+D4", "program": "our DFT code", "values": {"volume": 43.71, "a": 12.484, "b": 12.484, "c": 18.212, "β": 99.78}, "minus_measured": {"volume": 1.15, "a": 0.129, "b": 0.122, "c": 0.107, "β": -0.11}, "volume_above_measured_percent": 2.7, "vCPU_hours": 1.3, "longest_run": "Our DFT code, r²SCAN+D4 single point with band energies (32 atoms, 9 k-points, bands at 46 k-points): 1.8 min on 16 vCPUs (Intel Xeon)"}, {"method": "r²SCAN+rVV10", "program": "our DFT code", "values": {"volume": 42.9, "a": 12.387, "b": 12.387, "c": 18.161, "β": 99.83}, "minus_measured": {"volume": 0.34, "a": 0.032, "b": 0.025, "c": 0.056, "β": -0.06}, "volume_above_measured_percent": 0.8, "vCPU_hours": 0.67, "longest_run": "Our DFT code, r²SCAN+rVV10 single point with band energies (32 atoms, 9 k-points, bands at 46 k-points): 33 s on 16 vCPUs (AMD EPYC)"}, {"method": "SCAN", "program": "VASP 6.6.1", "values": {"volume": 43.94, "a": 12.491, "b": 12.49, "c": 18.284, "β": 99.66}, "minus_measured": {"volume": 1.38, "a": 0.136, "b": 0.128, "c": 0.179, "β": -0.23}, "volume_above_measured_percent": 3.2}], "hybrid functionals": [{"method": "B3LYP", "program": "our DFT code", "values": {"volume": 47.74, "a": 12.916, "b": 12.916, "c": 18.597, "β": 100.02}, "minus_measured": {"volume": 5.18, "a": 0.561, "b": 0.554, "c": 0.492, "β": 0.13}, "volume_above_measured_percent": 12.2, "vCPU_hours": 3.5, "longest_run": "Our DFT code, B3LYP relaxation (32 atoms, 9 k-points, 8 steps): 3.6 min on 32 vCPUs (AMD EPYC)"}, {"method": "HSE06", "program": "our DFT code", "values": {"volume": 44.67, "a": 12.588, "b": 12.589, "c": 18.313, "β": 99.86}, "minus_measured": {"volume": 2.11, "a": 0.233, "b": 0.227, "c": 0.208, "β": -0.03}, "volume_above_measured_percent": 5.0, "vCPU_hours": 3.2, "longest_run": "Our DFT code, HSE06 relaxation (32 atoms, 9 k-points, 7 steps): 2.6 min on 32 vCPUs (AMD EPYC)"}, {"method": "HSE06", "program": "VASP 6.6.1", "values": {"volume": 44.72, "a": 12.624, "b": 12.391, "c": 18.487, "β": 98.25}, "minus_measured": {"volume": 2.16, "a": 0.269, "b": 0.029, "c": 0.382, "β": -1.64}, "volume_above_measured_percent": 5.1}, {"method": "HSE06+D3", "program": "our DFT code", "caution": "Some of these results are doubtful; see the notes after them.", "values": {"volume": 40.56, "a": 12.215, "b": 12.211, "c": 17.878, "β": 103.25}, "minus_measured": {"volume": -2.0, "a": -0.14, "b": -0.151, "c": -0.227, "β": 3.36}, "volume_above_measured_percent": -4.7, "vCPU_hours": 3.1, "longest_run": "Our DFT code, HSE06+D3 relaxation (32 atoms, 9 k-points, 9 steps): 3.3 min on 32 vCPUs (AMD EPYC)"}, {"method": "HSEsol", "program": "our DFT code", "values": {"volume": 42.42, "a": 12.363, "b": 12.363, "c": 18.025, "β": 99.83}, "minus_measured": {"volume": -0.14, "a": 0.008, "b": 0.001, "c": -0.08, "β": -0.06}, "volume_above_measured_percent": -0.4, "vCPU_hours": 21, "longest_run": "Our DFT code, HSEsol relaxation (32 atoms, 9 k-points, 5 steps): 32 min on 32 vCPUs (AMD EPYC)"}, {"method": "PBE0", "program": "our DFT code", "values": {"volume": 44.54, "a": 12.574, "b": 12.575, "c": 18.3, "β": 99.87}, "minus_measured": {"volume": 1.98, "a": 0.219, "b": 0.213, "c": 0.195, "β": -0.02}, "volume_above_measured_percent": 4.6, "vCPU_hours": 5.0, "longest_run": "Our DFT code, PBE0 relaxation (32 atoms, 9 k-points, 7 steps): 6.1 min on 32 vCPUs (AMD EPYC)"}, {"method": "r²SCAN0", "program": "our DFT code", "values": {"volume": 43.83, "a": 12.499, "b": 12.5, "c": 18.224, "β": 99.86}, "minus_measured": {"volume": 1.27, "a": 0.144, "b": 0.138, "c": 0.119, "β": -0.03}, "volume_above_measured_percent": 3.0, "vCPU_hours": 3.7, "longest_run": "Our DFT code, r²SCAN0 relaxation (32 atoms, 9 k-points, 5 steps): 3.5 min on 32 vCPUs (AMD EPYC)"}, {"method": "r²SCANh", "program": "our DFT code", "values": {"volume": 44.21, "a": 12.537, "b": 12.537, "c": 18.273, "β": 99.86}, "minus_measured": {"volume": 1.65, "a": 0.182, "b": 0.175, "c": 0.168, "β": -0.03}, "volume_above_measured_percent": 3.9, "vCPU_hours": 4.5, "longest_run": "Our DFT code, r²SCANh relaxation (32 atoms, 9 k-points, 5 steps): 5.3 min on 32 vCPUs (Intel Xeon)"}]}, "without_a_value": [{"methods": ["r²SCAN in ABINIT"], "why": "It gave no result. Our own script stopped ABINIT's run of band energies, because its log had been silent for 30 minutes. But ABINIT logs only the first k-point of such a run, so it was probably still working. That is listed as an error, though the stop was ours."}, {"methods": ["r²SCAN-L in VASP"], "why": "Our set-up doesn't run it."}, {"methods": ["OFR2 in VASP"], "why": "Our set-up doesn't run it."}], "notes_on_the_results": {"notes_on_several_methods": [{"methods": ["LDA", "PBE+D3", "revPBE+D3", "rVV10", "HSE06+D3"], "note": "Its relaxation moved far from the starting structure, so its bonding may differ from the real crystal's."}]}}